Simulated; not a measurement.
{"formula": "CoS2", "space_group": "Pa-3", "property": "thermal expansion", "units": {"linear thermal expansion": "10⁻⁶/K"}, "notes": ["The starting structure is a measured one from the Crystallography Open Database, with 12 atoms in the primitive cell.", "Each ground state has the lowest of a few collinear magnetic orders, which needn't be the real crystal's.", "A method without structure_from relaxed the crystal itself. Its time sums all of its runs on this crystal, with any search of magnetic orders. A method with structure_from starts from that ground state, whose runs its time leaves out, and so does one with relaxed_again_from, which then relaxes the crystal by its own method. Runs on elements and free atoms, which many crystals share, are mostly left out too. Machines differ, so like runs' times can differ severalfold. K-points are counted before symmetry."], "measured": [{"quantity": "linear thermal expansion", "value": 12.89, "conditions": "from 288 to 338 K, by x-ray diffraction, on a powder", "source": "Straumanis et al., American Mineralogist, 1964"}], "calculated": {"learned potentials": [{"method": "PET-OMat, quasi-harmonic to first order, on a structure that the potential relaxed and DFT didn't, at 300 K", "program": "the learned potential PET-OMat", "relaxed_again_from": "r²SCAN", "calculation": "quasi-harmonic phonons in a learned potential", "notes": ["The ground state's runs didn't search the filling of the open d or f shell, so a state of lower energy, perhaps with a gap, may have been missed.", "This first-order formula was chosen here over the full quasi-harmonic one because it matched measured expansions better, and this crystal may have been among those compared."], "values": {"linear thermal expansion": 10.3}, "minus_measured": {"linear thermal expansion": -2.6}, "vCPU_hours": 0.11, "longest_run": "The learned potential PET-OMat, relaxation, and quasi-harmonic phonons in supercells (12-atom unit cell): 87 s on 4 vCPUs (AMD EPYC)"}], "meta-GGAs": [{"method": "r²SCAN, quasi-harmonic to first order, at 300 K", "program": "The DFT code; the learned potential PET-OMat", "structure_from": "r²SCAN", "calculation": "quasi-harmonic phonons", "magnetic_order_of_its_ground_state": "ferromagnetic", "notes": ["Learned potentials only chose its wavevectors and screened its stability.", "The ground state's runs didn't search the filling of the open d or f shell, so a state of lower energy, perhaps with a gap, may have been missed.", "This first-order formula was chosen here over the full quasi-harmonic one because it matched measured expansions better, and this crystal may have been among those compared."], "values": {"linear thermal expansion": 11.3}, "minus_measured": {"linear thermal expansion": -1.6}, "vCPU_hours": 4.0, "longest_run": "r²SCAN single point (24 atoms, 72 k-points, spin-polarised): 97 s on 16 vCPUs (AMD EPYC)"}]}, "without_a_value": [{"methods": ["quasi-harmonic phonons (functional: PBEsol), on r²SCAN"], "why": "It ran, and gave no value of this that we count. Its report says: The expansion isn't settled, since in at least one of its runs a moment ended 0.4 μB from its value in the relaxed crystal, because either the moments are delicate or that run settled in another magnetic state."}, {"methods": ["quasi-harmonic phonons in a learned potential (potential: PET-MAD), on r²SCAN"], "why": "Our set-up doesn't run it: PET-MAD learned from calculations without spin."}, {"methods": ["quasi-harmonic phonons in a learned potential (potential: PET-OMAD), on r²SCAN"], "why": "Our set-up doesn't run it: PET-OMAD learned from calculations without spin."}]}